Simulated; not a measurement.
{"formula": "AlSb", "space_group": "F-43m", "property": "thermal conductivity of the lattice", "units": {"thermal conductivity of the lattice": "W/(m K)"}, "notes": ["Defects scatter too, so a real sample's value tends to lie below a perfect crystal's.", "The starting structure is a measured one from the Crystallography Open Database, with 2 atoms in the primitive cell.", "A method without structure_from relaxed the crystal itself. Its time sums all of its runs on this crystal, with any search of magnetic orders. A method with structure_from starts from that ground state, whose runs its time leaves out, and so does one with relaxed_again_from, which then relaxes the crystal by its own method. Runs on elements and free atoms, which many crystals share, are mostly left out too. Machines differ, so like runs' times can differ severalfold. K-points are counted before symmetry."], "measured": [{"quantity": "thermal conductivity of the lattice", "value": 56, "conditions": "at 300 K", "source": "quoted by Toher et al., arXiv:1407.7789, 2014"}], "calculated": {"other methods": [{"method": "Slack's formula on r²SCAN's elastic constants, at 300 K", "program": "dft", "structure_from": "r²SCAN", "calculation": "Christoffel's equation for sound", "notes": ["This is Slack's formula, with a Grüneisen parameter that is only guessed from Poisson's ratio. No scattering of phonons was calculated, and it is often over twofold off."], "values": {"thermal conductivity of the lattice": 17.2}, "minus_measured": {"thermal conductivity of the lattice": -38.8}, "vCPU_hours": 0.016, "longest_run": "r²SCAN relaxation in a fixed cell for the elastic constants (2 atoms, 7×7×7 k-mesh, 3 steps): 7 s on 4 vCPUs (Intel Xeon)"}]}}